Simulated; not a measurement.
{"formula": "VPt3", "space_group": "I4/mmm", "property": "magnetic order and moments", "units": {}, "notes": ["A real order can be non-collinear, or repeat over a longer distance than any of the few arrangements that are calculated.", "The measured volume is a single paper's, mostly at room temperature, and other papers' can differ from it by 1 or 2%.", "The starting structure is a measured one from the Crystallography Open Database, with 4 atoms in the primitive cell.", "Each ground state has the lowest of a few collinear magnetic orders, which needn't be the real crystal's.", "A method without structure_from relaxed the crystal itself. Its time sums all of its runs on this crystal, with any search of magnetic orders. A method with structure_from starts from that ground state, whose runs its time leaves out, and so does one with relaxed_again_from, which then relaxes the crystal by its own method. Runs on elements and free atoms, which many crystals share, are mostly left out too. Machines differ, so like runs' times can differ severalfold. K-points are counted before symmetry."], "measured": [{"quantity": "magnetic order", "value": "ferromagnetic", "conditions": "at 4.2 K, by magnetisation measurements", "source": "Jesser et al., Journal de Physique, 1981"}], "calculated": {"the local density approximation": [{"method": "LDA, among collinear orders", "program": "our DFT code", "values": {"magnetic order": "none"}, "volume_above_measured_percent": -3.2, "vCPU_hours": 0.59, "longest_run": "Our DFT code, LDA single point (8 atoms, 1,728 k-points, spin-polarised): 92 s on 4 vCPUs (Intel Xeon)"}], "GGAs": [{"method": "AM05, among collinear orders", "program": "VASP 6.6.1", "values": {"magnetic order": "none"}, "volume_above_measured_percent": -1.9}, {"method": "BLYP, among collinear orders", "program": "our DFT code", "values": {"magnetic order": "antiferromagnetic"}, "volume_above_measured_percent": 8.5, "vCPU_hours": 0.42, "longest_run": "Our DFT code, BLYP single point (8 atoms, 300 k-points, spin-polarised, light settings): 43 s on 4 vCPUs (Intel Xeon)"}, {"method": "PBE, among collinear orders", "program": "VASP 6.6.1", "values": {"magnetic order": "antiferromagnetic"}, "volume_above_measured_percent": 2.6}, {"method": "PBE, among collinear orders", "program": "our DFT code", "values": {"magnetic order": "antiferromagnetic"}, "volume_above_measured_percent": 2.7, "vCPU_hours": 0.38, "longest_run": "Our DFT code, PBE single point (8 atoms, 300 k-points, spin-polarised, light settings): 57 s on 4 vCPUs (Intel Xeon)"}, {"method": "PBEsol, among collinear orders", "program": "our DFT code", "values": {"magnetic order": "antiferromagnetic"}, "volume_above_measured_percent": -1.1, "vCPU_hours": 0.46, "longest_run": "Our DFT code, PBEsol single point (8 atoms, 300 k-points, spin-polarised, light settings): 30 s on 4 vCPUs (Intel Xeon)"}, {"method": "PBEsol, among collinear orders", "program": "VASP 6.6.1", "qualified_as": {"magnetic order": "undecided"}, "values": {"magnetic order": "ferromagnetic"}, "volume_above_measured_percent": -1.2}, {"method": "revPBE, among collinear orders", "program": "our DFT code", "values": {"magnetic order": "antiferromagnetic"}, "volume_above_measured_percent": 4.1, "vCPU_hours": 0.69, "longest_run": "Our DFT code, revPBE single point (8 atoms, 1,728 k-points, spin-polarised): 54 s on 16 vCPUs (Intel Xeon)"}, {"method": "RPBE, among collinear orders", "program": "our DFT code", "values": {"magnetic order": "antiferromagnetic"}, "volume_above_measured_percent": 4.7, "vCPU_hours": 0.44, "longest_run": "Our DFT code, RPBE single point (8 atoms, 300 k-points, spin-polarised, light settings): 35 s on 4 vCPUs (Intel Xeon)"}], "GGAs with dispersion forces": [{"method": "BEEF-vdW, among collinear orders", "program": "VASP 6.6.1", "values": {"magnetic order": "antiferromagnetic"}, "volume_above_measured_percent": 4.5}, {"method": "optB88-vdW, among collinear orders", "program": "VASP 6.6.1", "values": {"magnetic order": "antiferromagnetic"}, "volume_above_measured_percent": 3.1}, {"method": "PBE+D3, among collinear orders", "program": "our DFT code", "values": {"magnetic order": "antiferromagnetic"}, "volume_above_measured_percent": -0.6, "vCPU_hours": 0.57, "longest_run": "Our DFT code, PBE+D3 single point (8 atoms, 1,728 k-points, spin-polarised): 46 s on 16 vCPUs (Intel Xeon)"}, {"method": "revPBE+D3, among collinear orders", "program": "our DFT code", "values": {"magnetic order": "antiferromagnetic"}, "volume_above_measured_percent": -2.3, "vCPU_hours": 0.75, "longest_run": "Our DFT code, revPBE+D3 relaxation (8 atoms, 1,728 k-points, spin-polarised, 4 steps): 85 s on 16 vCPUs (Intel Xeon)"}, {"method": "rVV10, among collinear orders", "program": "VASP 6.6.1", "values": {"magnetic order": "antiferromagnetic"}, "volume_above_measured_percent": 5.9}, {"method": "vdW-DF2, among collinear orders", "program": "VASP 6.6.1", "values": {"magnetic order": "antiferromagnetic"}, "volume_above_measured_percent": 12.8}], "meta-GGAs": [{"method": "LAK, among collinear orders", "program": "VASP 6.6.1", "values": {"magnetic order": "antiferromagnetic"}, "volume_above_measured_percent": 5.2}, {"method": "MS2, among collinear orders", "program": "VASP 6.6.1", "qualified_as": {"magnetic order": "undecided"}, "notes": ["In our tests on magnetic metals, MS2's runs in VASP on one structure settled in states up to 0.17 eV per atom apart."], "values": {"magnetic order": "ferromagnetic"}, "volume_above_measured_percent": -1.0}, {"method": "OFR2, among collinear orders", "program": "VASP 6.6.1", "qualified_as": {"magnetic order": "undecided"}, "values": {"magnetic order": "ferromagnetic"}, "volume_above_measured_percent": -0.5}, {"method": "revTPSS, among collinear orders", "program": "VASP 6.6.1", "values": {"magnetic order": "antiferromagnetic"}, "volume_above_measured_percent": -1.0}, {"method": "r²SCAN+D3, among collinear orders", "program": "our DFT code", "notes": ["In our tests, without D3, r²SCAN made most magnetic metals' net moments too large, a few by over half. A weak moment can be several times too large, and even a large one may not be real."], "values": {"magnetic order": "antiferromagnetic"}, "volume_above_measured_percent": -0.4, "vCPU_hours": 1.5, "longest_run": "Our DFT code, r²SCAN+D3 relaxation (8 atoms, 810 k-points, spin-polarised, 4 steps): 1.8 min on 16 vCPUs (AMD EPYC)"}, {"method": "r²SCAN+D4, among collinear orders", "program": "our DFT code", "notes": ["In our tests, without D4, r²SCAN made most magnetic metals' net moments too large, a few by over half. A weak moment can be several times too large, and even a large one may not be real."], "values": {"magnetic order": "antiferromagnetic"}, "volume_above_measured_percent": 0.3, "vCPU_hours": 2.0, "longest_run": "Our DFT code, r²SCAN+D4 single point with band energies (8 atoms, 1,728 k-points, bands at 296 k-points, spin-polarised): 2.9 min on 16 vCPUs (Intel Xeon)"}, {"method": "r²SCAN+rVV10, among collinear orders", "program": "our DFT code", "notes": ["In our tests, without rVV10, r²SCAN made most magnetic metals' net moments too large, a few by over half. A weak moment can be several times too large, and even a large one may not be real."], "values": {"magnetic order": "antiferromagnetic"}, "volume_above_measured_percent": 0.0, "vCPU_hours": 2.2, "longest_run": "Our DFT code, r²SCAN+rVV10 relaxation (8 atoms, 810 k-points, spin-polarised, 4 steps): 2.4 min on 16 vCPUs (AMD EPYC)"}, {"method": "r²SCAN, among collinear orders", "program": "our DFT code", "notes": ["In our tests r²SCAN made most magnetic metals' net moments too large, a few by over half. A weak moment can be several times too large, and even a large one may not be real."], "values": {"magnetic order": "antiferromagnetic"}, "volume_above_measured_percent": 1.1, "vCPU_hours": 1.8, "longest_run": "Our DFT code, r²SCAN relaxation (8 atoms, 810 k-points, spin-polarised, 4 steps): 2.2 min on 16 vCPUs (AMD EPYC)"}, {"method": "r²SCAN, among collinear orders", "program": "VASP 6.6.1", "notes": ["In our tests r²SCAN made most magnetic metals' net moments too large, a few by over half. A weak moment can be several times too large, and even a large one may not be real."], "values": {"magnetic order": "antiferromagnetic"}, "volume_above_measured_percent": 1.1}, {"method": "SCAN, among collinear orders", "program": "VASP 6.6.1", "values": {"magnetic order": "antiferromagnetic"}, "volume_above_measured_percent": -1.3}], "hybrid functionals": [{"method": "B3LYP, among a few collinear orders from r²SCAN's search", "program": "our DFT code", "qualified_as": {"magnetic order": "undecided"}, "notes": ["In a magnetic alloy or element, B3LYP has several states of the d orbitals, and one of lower symmetry may lie below this one. In our tests in HSE06 one did in four of eight such metals, by 0.04 to 0.21 eV per atom. Opposed spins can themselves lower the symmetry and reach such a state, so the difference between the two orders may be off by as much."], "values": {"magnetic order": "ferromagnetic"}, "volume_above_measured_percent": 7.5, "vCPU_hours": 21, "longest_run": "Our DFT code, B3LYP single point (8 atoms, 216 k-points, spin-polarised): 24 min on 16 vCPUs (Intel Xeon)"}, {"method": "HSE06+D3, among a few collinear orders from r²SCAN's search", "program": "our DFT code", "qualified_as": {"magnetic order": "undecided"}, "notes": ["In a magnetic alloy or element, HSE06+D3 has several states of the d orbitals, and one of lower symmetry may lie below this one. In our tests in HSE06 one did in four of eight such metals, by 0.04 to 0.21 eV per atom. Opposed spins can themselves lower the symmetry and reach such a state, so the difference between the two orders may be off by as much."], "values": {"magnetic order": "ferromagnetic"}, "volume_above_measured_percent": -2.8, "vCPU_hours": 15, "longest_run": "Our DFT code, HSE06+D3 single point (8 atoms, 216 k-points, spin-polarised): 18 min on 16 vCPUs (Intel Xeon)"}, {"method": "HSE06, among a few collinear orders from r²SCAN's search", "program": "our DFT code", "qualified_as": {"magnetic order": "its energy against the other sort of order wasn't established"}, "values": {"magnetic order": "ferromagnetic"}, "volume_above_measured_percent": 2.0, "vCPU_hours": 22, "longest_run": "Our DFT code, HSE06 relaxation (8 atoms, 216 k-points, spin-polarised, 5 steps): 39 min on 16 vCPUs (Intel Xeon)"}, {"method": "HSEsol, among a few collinear orders from r²SCAN's search", "program": "our DFT code", "qualified_as": {"magnetic order": "its energy against the other sort of order wasn't established"}, "values": {"magnetic order": "ferromagnetic"}, "volume_above_measured_percent": -1.0, "vCPU_hours": 14, "longest_run": "Our DFT code, HSEsol relaxation (8 atoms, 216 k-points, spin-polarised, 5 steps): 12 min on 16 vCPUs (AMD EPYC)"}, {"method": "PBE0, among a few collinear orders from r²SCAN's search", "program": "our DFT code", "qualified_as": {"magnetic order": "its energy against the other sort of order wasn't established"}, "values": {"magnetic order": "ferromagnetic"}, "volume_above_measured_percent": 1.9, "vCPU_hours": 16, "longest_run": "Our DFT code, PBE0 single point (8 atoms, 216 k-points, spin-polarised): 13 min on 16 vCPUs (AMD EPYC)"}, {"method": "r²SCAN0, among a few collinear orders from r²SCAN's search", "program": "our DFT code", "qualified_as": {"magnetic order": "undecided"}, "notes": ["In a magnetic alloy or element, r²SCAN0 has several states of the d orbitals, and one of lower symmetry may lie below this one. In our tests in HSE06 one did in four of eight such metals, by 0.04 to 0.21 eV per atom. Opposed spins can themselves lower the symmetry and reach such a state, so the difference between the two orders may be off by as much."], "values": {"magnetic order": "ferromagnetic"}, "volume_above_measured_percent": 1.8, "vCPU_hours": 28, "longest_run": "Our DFT code, r²SCAN0 relaxation (4 atoms, 432 k-points, spin-polarised, 5 steps): 42 min on 16 vCPUs (Intel Xeon)"}, {"method": "r²SCANh, among a few collinear orders from r²SCAN's search", "program": "our DFT code", "qualified_as": {"magnetic order": "undecided"}, "notes": ["In a magnetic alloy or element, r²SCANh has several states of the d orbitals, and one of lower symmetry may lie below this one. In our tests in HSE06 one did in four of eight such metals, by 0.04 to 0.21 eV per atom. Opposed spins can themselves lower the symmetry and reach such a state, so the difference between the two orders may be off by as much."], "values": {"magnetic order": "antiferromagnetic"}, "volume_above_measured_percent": 0.7, "vCPU_hours": 13, "longest_run": "Our DFT code, r²SCANh relaxation (8 atoms, 216 k-points, spin-polarised, 5 steps): 18 min on 16 vCPUs (Intel Xeon)"}]}, "without_a_value": [{"methods": ["rev-vdW-DF2 in VASP", "optB86b-vdW in VASP", "vdW-DF-cx in VASP", "vdW-DF3-opt2 in VASP", "r²SCAN in ABINIT"], "why": "It gave no result. The electrons settled in another state when the bands were calculated."}, {"methods": ["PBE+U in our DFT code"], "why": "Our set-up doesn't run it: PBE+U's Hubbard U and elements' energies were fitted to oxides, and don't hold in an alloy."}, {"methods": ["r²SCAN-L in VASP"], "why": "It gave no result. The electrons did not reach self-consistency."}]}